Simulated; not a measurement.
{"formula": "RbOs2O6", "space_group": "Fd-3m", "property": "cell", "units": {"volume": "Å³ per atom", "a": "Å"}, "notes": ["The measured volume is a single paper's, mostly at room temperature, and other papers' can differ from it by 1 or 2%.", "A calculated cell leaves out zero-point and thermal expansion, unless its method names them.", "The starting structure is a measured one from the Crystallography Open Database, with 18 atoms in the primitive cell.", "Each ground state has the lowest of a few collinear magnetic orders, which needn't be the real crystal's.", "A method without structure_from relaxed the crystal itself. Its time sums all of its runs on this crystal, with any search of magnetic orders. A method with structure_from starts from that ground state, whose runs its time leaves out, and so does one with relaxed_again_from, which then relaxes the crystal by its own method. Runs on elements and free atoms, which many crystals share, are mostly left out too. Machines differ, so like runs' times can differ severalfold. K-points are counted before symmetry."], "notes_on_several_methods": [{"methods": ["LAK", "r²SCAN", "r²SCAN+D3", "r²SCAN+D4", "r²SCAN+rVV10"], "note": "The ground state's runs didn't search the filling of the open d or f shell, so a state of lower energy, perhaps with a gap, may have been missed."}], "measured": [{"quantity": "volume", "value": 14.37, "conditions": "at 300 K", "source": "Galati et al., Journal of Materials Chemistry, 2006; COD 7202515"}, {"quantity": "a", "value": 10.114, "conditions": "at 300 K", "source": "Galati et al., Journal of Materials Chemistry, 2006; COD 7202515"}], "calculated": {"the local density approximation": [{"method": "LDA", "program": "our DFT code", "values": {"volume": 13.99, "a": 10.023}, "minus_measured": {"volume": -0.38, "a": -0.091}, "volume_above_measured_percent": -2.7, "magnetic_order": "none", "vCPU_hours": 0.5, "longest_run": "Our DFT code, LDA single point (36 atoms, 32 k-points, spin-polarised, light settings): 85 s on 4 vCPUs (Intel Xeon)"}], "GGAs": [{"method": "AM05", "program": "VASP 6.6.1", "values": {"volume": 14.42, "a": 10.125}, "minus_measured": {"volume": 0.05, "a": 0.011}, "volume_above_measured_percent": 0.3, "magnetic_order": "none"}, {"method": "BLYP", "program": "our DFT code", "values": {"volume": 15.22, "a": 10.309}, "minus_measured": {"volume": 0.85, "a": 0.195}, "volume_above_measured_percent": 5.9, "magnetic_order": "none", "vCPU_hours": 0.54, "longest_run": "Our DFT code, BLYP single point (36 atoms, 32 k-points, spin-polarised, light settings): 1.8 min on 4 vCPUs (Intel Xeon)"}, {"method": "PBE", "program": "our DFT code", "values": {"volume": 14.77, "a": 10.207}, "minus_measured": {"volume": 0.4, "a": 0.093}, "volume_above_measured_percent": 2.8, "magnetic_order": "none", "vCPU_hours": 0.35, "longest_run": "Our DFT code, PBE single point (36 atoms, 32 k-points, spin-polarised, light settings): 53 s on 4 vCPUs (Intel Xeon)"}, {"method": "PBEsol", "program": "our DFT code", "values": {"volume": 14.34, "a": 10.107}, "minus_measured": {"volume": -0.03, "a": -0.007}, "volume_above_measured_percent": -0.2, "magnetic_order": "none", "vCPU_hours": 0.59, "longest_run": "Our DFT code, PBEsol single point (36 atoms, 32 k-points, spin-polarised, light settings): 94 s on 4 vCPUs (Intel Xeon)"}, {"method": "revPBE", "program": "our DFT code", "values": {"volume": 15.02, "a": 10.265}, "minus_measured": {"volume": 0.65, "a": 0.151}, "volume_above_measured_percent": 4.6, "magnetic_order": "none", "vCPU_hours": 0.58, "longest_run": "Our DFT code, revPBE single point (36 atoms, 32 k-points, spin-polarised, light settings): 1.9 min on 4 vCPUs (Intel Xeon)"}, {"method": "RPBE", "program": "our DFT code", "values": {"volume": 15.1, "a": 10.283}, "minus_measured": {"volume": 0.73, "a": 0.169}, "volume_above_measured_percent": 5.1, "magnetic_order": "none", "vCPU_hours": 0.56, "longest_run": "Our DFT code, RPBE single point (36 atoms, 32 k-points, spin-polarised, light settings): 1.9 min on 4 vCPUs (Intel Xeon)"}], "GGAs with dispersion forces": [{"method": "BEEF-vdW", "program": "VASP 6.6.1", "values": {"volume": 14.93, "a": 10.244}, "minus_measured": {"volume": 0.56, "a": 0.13}, "volume_above_measured_percent": 3.9, "magnetic_order": "none"}, {"method": "optB86b-vdW", "program": "VASP 6.6.1", "values": {"volume": 14.53, "a": 10.151}, "minus_measured": {"volume": 0.16, "a": 0.037}, "volume_above_measured_percent": 1.1, "magnetic_order": "none"}, {"method": "optB88-vdW", "program": "VASP 6.6.1", "values": {"volume": 14.66, "a": 10.181}, "minus_measured": {"volume": 0.29, "a": 0.067}, "volume_above_measured_percent": 2.0, "magnetic_order": "none"}, {"method": "PBE+D3", "program": "our DFT code", "values": {"volume": 14.58, "a": 10.163}, "minus_measured": {"volume": 0.21, "a": 0.049}, "volume_above_measured_percent": 1.5, "magnetic_order": "none", "vCPU_hours": 0.42, "longest_run": "Our DFT code, PBE+D3 single point (36 atoms, 32 k-points, spin-polarised, light settings): 57 s on 4 vCPUs (Intel Xeon)"}, {"method": "rev-vdW-DF2", "program": "VASP 6.6.1", "values": {"volume": 14.56, "a": 10.159}, "minus_measured": {"volume": 0.19, "a": 0.045}, "volume_above_measured_percent": 1.3, "magnetic_order": "none"}, {"method": "revPBE+D3", "program": "our DFT code", "values": {"volume": 14.66, "a": 10.182}, "minus_measured": {"volume": 0.29, "a": 0.068}, "volume_above_measured_percent": 2.0, "magnetic_order": "none", "vCPU_hours": 0.54, "longest_run": "Our DFT code, revPBE+D3 single point (36 atoms, 32 k-points, spin-polarised, light settings): 1.8 min on 4 vCPUs (Intel Xeon)"}, {"method": "rVV10", "program": "VASP 6.6.1", "values": {"volume": 14.95, "a": 10.248}, "minus_measured": {"volume": 0.58, "a": 0.134}, "volume_above_measured_percent": 4.0, "magnetic_order": "none"}, {"method": "vdW-DF-cx", "program": "VASP 6.6.1", "values": {"volume": 14.46, "a": 10.135}, "minus_measured": {"volume": 0.09, "a": 0.021}, "volume_above_measured_percent": 0.6, "magnetic_order": "none"}, {"method": "vdW-DF2", "program": "VASP 6.6.1", "values": {"volume": 15.46, "a": 10.363}, "minus_measured": {"volume": 1.09, "a": 0.249}, "volume_above_measured_percent": 7.6, "magnetic_order": "none"}, {"method": "vdW-DF3-opt2", "program": "VASP 6.6.1", "values": {"volume": 14.5, "a": 10.145}, "minus_measured": {"volume": 0.13, "a": 0.031}, "volume_above_measured_percent": 0.9, "magnetic_order": "none"}], "meta-GGAs": [{"method": "LAK", "program": "VASP 6.6.1", "values": {"volume": 14.68, "a": 10.186}, "minus_measured": {"volume": 0.31, "a": 0.072}, "volume_above_measured_percent": 2.1, "magnetic_order": "antiferromagnetic, undecided"}, {"method": "MS2", "program": "VASP 6.6.1", "values": {"volume": 14.36, "a": 10.113}, "minus_measured": {"volume": -0.01, "a": -0.001}, "volume_above_measured_percent": 0.0, "magnetic_order": "none"}, {"method": "revTPSS", "program": "VASP 6.6.1", "values": {"volume": 14.64, "a": 10.177}, "minus_measured": {"volume": 0.27, "a": 0.063}, "volume_above_measured_percent": 1.9, "magnetic_order": "none"}, {"method": "r²SCAN", "program": "our DFT code", "values": {"volume": 14.36, "a": 10.113}, "minus_measured": {"volume": -0.01, "a": -0.001}, "volume_above_measured_percent": 0.0, "magnetic_order": "antiferromagnetic", "vCPU_hours": 2.9, "longest_run": "Our DFT code, r²SCAN single point with band energies (36 atoms, 245 k-points, bands at 17 k-points, spin-polarised): 1.9 min on 16 vCPUs (Intel Xeon)"}, {"method": "r²SCAN", "program": "VASP 6.6.1", "values": {"volume": 14.4, "a": 10.12}, "minus_measured": {"volume": 0.03, "a": 0.006}, "volume_above_measured_percent": 0.2, "magnetic_order": "antiferromagnetic"}, {"method": "r²SCAN+D3", "program": "our DFT code", "values": {"volume": 14.27, "a": 10.091}, "minus_measured": {"volume": -0.1, "a": -0.023}, "volume_above_measured_percent": -0.7, "magnetic_order": "antiferromagnetic", "vCPU_hours": 4.9, "longest_run": "Our DFT code, r²SCAN+D3 relaxation (36 atoms, 72 k-points, spin-polarised, 7 steps): 4.5 min on 16 vCPUs (Intel Xeon)"}, {"method": "r²SCAN+D4", "program": "our DFT code", "values": {"volume": 14.29, "a": 10.096}, "minus_measured": {"volume": -0.08, "a": -0.018}, "volume_above_measured_percent": -0.5, "magnetic_order": "antiferromagnetic", "vCPU_hours": 3.2, "longest_run": "Our DFT code, r²SCAN+D4 single point with band energies (36 atoms, 245 k-points, bands at 66 k-points, spin-polarised): 2.4 min on 16 vCPUs (Intel Xeon)"}, {"method": "r²SCAN+rVV10", "program": "our DFT code", "values": {"volume": 14.23, "a": 10.081}, "minus_measured": {"volume": -0.14, "a": -0.033}, "volume_above_measured_percent": -1.0, "magnetic_order": "antiferromagnetic", "vCPU_hours": 5.2, "longest_run": "Our DFT code, r²SCAN+rVV10 single point (36 atoms, 32 k-points, spin-polarised, light settings): 4.3 min on 16 vCPUs (AMD EPYC)"}], "hybrid functionals": [{"method": "B3LYP", "program": "our DFT code", "values": {"volume": 14.68, "a": 10.187}, "minus_measured": {"volume": 0.31, "a": 0.073}, "volume_above_measured_percent": 2.2, "magnetic_order": "antiferromagnetic, undecided", "vCPU_hours": 57, "longest_run": "Our DFT code, B3LYP relaxation (36 atoms, 16 k-points, spin-polarised, 6 steps): 30 min on 32 vCPUs (Intel Xeon)"}, {"method": "HSE06", "program": "our DFT code", "values": {"volume": 14.32, "a": 10.102}, "minus_measured": {"volume": -0.05, "a": -0.012}, "volume_above_measured_percent": -0.4, "magnetic_order": "ferrimagnetic, undecided", "vCPU_hours": 68, "longest_run": "Our DFT code, HSE06 relaxation (36 atoms, 16 k-points, spin-polarised, 8 steps): 25 min on 32 vCPUs (AMD EPYC)", "notes_on_the_results": {"notes": ["Its ground state is ferrimagnetic by opposed spins, unequal in size or number, on sites that are all alike in the starting structure."]}}, {"method": "HSE06+D3", "program": "our DFT code", "values": {"volume": 14.11}, "minus_measured": {"volume": -0.26}, "volume_above_measured_percent": -1.8, "magnetic_order": "ferrimagnetic, undecided", "vCPU_hours": 101, "longest_run": "Our DFT code, HSE06+D3 single point (36 atoms, 16 k-points, spin-polarised): 70 min on 32 vCPUs (Intel Xeon)", "notes_on_the_results": {"notes": ["Its relaxed structure has space group P4_122."]}}, {"method": "HSEsol", "program": "our DFT code", "values": {"volume": 14.06}, "minus_measured": {"volume": -0.31}, "volume_above_measured_percent": -2.2, "magnetic_order": "ferrimagnetic", "vCPU_hours": 147, "longest_run": "Our DFT code, HSEsol relaxation (36 atoms, 16 k-points, spin-polarised, 12 steps): 44 min on 32 vCPUs (AMD EPYC)", "notes_on_the_results": {"notes": ["Its relaxed structure has space group P4_122."]}}, {"method": "PBE0", "program": "our DFT code", "values": {"volume": 14.3, "a": 10.098}, "minus_measured": {"volume": -0.07, "a": -0.016}, "volume_above_measured_percent": -0.5, "magnetic_order": "ferrimagnetic, undecided", "vCPU_hours": 76, "longest_run": "Our DFT code, PBE0 single point (36 atoms, 16 k-points, spin-polarised): 43 min on 32 vCPUs (AMD EPYC)", "notes_on_the_results": {"notes": ["Its ground state is ferrimagnetic by opposed spins, unequal in size or number, on sites that are all alike in the starting structure."]}}, {"method": "r²SCAN0", "program": "our DFT code", "values": {"volume": 14.13, "a": 10.056}, "minus_measured": {"volume": -0.24, "a": -0.058}, "volume_above_measured_percent": -1.7, "magnetic_order": "antiferromagnetic, undecided", "vCPU_hours": 45, "longest_run": "Our DFT code, r²SCAN0 relaxation (36 atoms, 16 k-points, spin-polarised, 5 steps): 18 min on 32 vCPUs (AMD EPYC)"}, {"method": "r²SCANh", "program": "our DFT code", "values": {"volume": 14.25, "a": 10.086}, "minus_measured": {"volume": -0.12, "a": -0.028}, "volume_above_measured_percent": -0.8, "magnetic_order": "antiferromagnetic, undecided", "vCPU_hours": 36, "longest_run": "Our DFT code, r²SCANh relaxation (36 atoms, 16 k-points, spin-polarised, 5 steps): 14 min on 32 vCPUs (AMD EPYC)"}]}, "without_a_value": [{"methods": ["SCAN in VASP"], "why": "Our set-up doesn't run it."}, {"methods": ["OFR2 in VASP"], "why": "Our set-up doesn't run it."}]}